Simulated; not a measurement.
{"formula": "Zr2Ni", "space_group": "I4/mcm", "property": "Sommerfeld coefficient", "units": {"Sommerfeld coefficient": "mJ/(mol K²)"}, "notes": ["A measured coefficient includes the enhancement of the electrons' mass by phonons and by spin fluctuations.", "The measured volume is a single paper's, mostly at room temperature, and other papers' can differ from it by 1 or 2%.", "A value from a ground state's bands leaves out spin–orbit coupling.", "The starting structure is a measured one from the Crystallography Open Database, with 6 atoms in the primitive cell.", "A method without structure_from relaxed the crystal itself. Its time sums all of its runs on this crystal, with any search of magnetic orders. A method with structure_from starts from that ground state, whose runs its time leaves out, and so does one with relaxed_again_from, which then relaxes the crystal by its own method. Runs on elements and free atoms, which many crystals share, are mostly left out too. Machines differ, so like runs' times can differ severalfold. K-points are counted before symmetry."], "measured": [{"quantity": "Sommerfeld coefficient", "value": 18, "conditions": "at a low temperature, by calorimetry", "source": "Fisk et al., Solid State Communications, 1974"}], "calculated": {"the local density approximation": [{"method": "LDA's bands alone, averaged over about 0.1 eV", "program": "our DFT code", "values": {"Sommerfeld coefficient": 7.24}, "minus_measured": {"Sommerfeld coefficient": -10.76}, "volume_above_measured_percent": -7.1, "magnetic_order": "none", "vCPU_hours": 0.73, "longest_run": "Our DFT code, LDA single point (6 atoms, 7×7×7 k-mesh, spin-polarised, light settings): 76 s on 4 vCPUs (AMD EPYC)"}], "GGAs": [{"method": "BLYP's bands alone, averaged over about 0.1 eV", "program": "our DFT code", "values": {"Sommerfeld coefficient": 8.2}, "minus_measured": {"Sommerfeld coefficient": -9.8}, "volume_above_measured_percent": 3.8, "magnetic_order": "none", "vCPU_hours": 0.85, "longest_run": "Our DFT code, BLYP single point (6 atoms, 7×7×7 k-mesh, spin-polarised, light settings): 1.9 min on 4 vCPUs (Intel Xeon)"}, {"method": "PBE's bands alone, averaged over about 0.1 eV", "program": "VASP 6.6.1", "values": {"Sommerfeld coefficient": 7.68}, "minus_measured": {"Sommerfeld coefficient": -10.32}, "volume_above_measured_percent": -0.1, "magnetic_order": "none"}, {"method": "PBE's bands alone, averaged over about 0.1 eV", "program": "our DFT code", "values": {"Sommerfeld coefficient": 7.84}, "minus_measured": {"Sommerfeld coefficient": -10.16}, "volume_above_measured_percent": 0.0, "magnetic_order": "none", "vCPU_hours": 0.94, "longest_run": "Our DFT code, PBE single point (6 atoms, 7×7×7 k-mesh, spin-polarised, light settings): 1.7 min on 4 vCPUs (Intel Xeon)"}, {"method": "PBEsol's bands alone, averaged over about 0.1 eV", "program": "our DFT code", "values": {"Sommerfeld coefficient": 7.47}, "minus_measured": {"Sommerfeld coefficient": -10.53}, "volume_above_measured_percent": -4.2, "magnetic_order": "none", "vCPU_hours": 0.77, "longest_run": "Our DFT code, PBEsol single point (12 atoms, 160 k-points, spin-polarised, light settings): 76 s on 4 vCPUs (Intel Xeon)"}, {"method": "PBEsol's bands alone, averaged over about 0.1 eV", "program": "VASP 6.6.1", "values": {"Sommerfeld coefficient": 7.37}, "minus_measured": {"Sommerfeld coefficient": -10.63}, "volume_above_measured_percent": -4.1, "magnetic_order": "none"}, {"method": "revPBE's bands alone, averaged over about 0.1 eV", "program": "our DFT code", "values": {"Sommerfeld coefficient": 7.99}, "minus_measured": {"Sommerfeld coefficient": -10.01}, "volume_above_measured_percent": 1.7, "magnetic_order": "none", "vCPU_hours": 0.78, "longest_run": "Our DFT code, revPBE single point (12 atoms, 160 k-points, spin-polarised, light settings): 2.0 min on 4 vCPUs (Intel Xeon)"}, {"method": "RPBE's bands alone, averaged over about 0.1 eV", "program": "our DFT code", "values": {"Sommerfeld coefficient": 8.05}, "minus_measured": {"Sommerfeld coefficient": -9.95}, "volume_above_measured_percent": 2.5, "magnetic_order": "none", "vCPU_hours": 0.86, "longest_run": "Our DFT code, RPBE single point (12 atoms, 160 k-points, spin-polarised, light settings): 1.9 min on 4 vCPUs (Intel Xeon)"}], "GGAs with dispersion forces": [{"method": "BEEF-vdW's bands alone, averaged over about 0.1 eV", "program": "VASP 6.6.1", "values": {"Sommerfeld coefficient": 7.77}, "minus_measured": {"Sommerfeld coefficient": -10.23}, "volume_above_measured_percent": 0.9, "magnetic_order": "none"}, {"method": "optB86b-vdW's bands alone, averaged over about 0.1 eV", "program": "VASP 6.6.1", "values": {"Sommerfeld coefficient": 7.48}, "minus_measured": {"Sommerfeld coefficient": -10.52}, "volume_above_measured_percent": -2.7, "magnetic_order": "none"}, {"method": "optB88-vdW's bands alone, averaged over about 0.1 eV", "program": "VASP 6.6.1", "values": {"Sommerfeld coefficient": 7.62}, "minus_measured": {"Sommerfeld coefficient": -10.38}, "volume_above_measured_percent": -1.1, "magnetic_order": "none"}, {"method": "PBE+D3's bands alone, averaged over about 0.1 eV", "program": "our DFT code", "values": {"Sommerfeld coefficient": 7.56}, "minus_measured": {"Sommerfeld coefficient": -10.44}, "volume_above_measured_percent": -4.0, "magnetic_order": "none", "vCPU_hours": 0.97, "longest_run": "Our DFT code, PBE+D3 single point (12 atoms, 160 k-points, spin-polarised, light settings): 2.0 min on 4 vCPUs (Intel Xeon)"}, {"method": "rev-vdW-DF2's bands alone, averaged over about 0.1 eV", "program": "VASP 6.6.1", "values": {"Sommerfeld coefficient": 7.52}, "minus_measured": {"Sommerfeld coefficient": -10.48}, "volume_above_measured_percent": -2.4, "magnetic_order": "none"}, {"method": "revPBE+D3's bands alone, averaged over about 0.1 eV", "program": "our DFT code", "values": {"Sommerfeld coefficient": 7.45}, "minus_measured": {"Sommerfeld coefficient": -10.55}, "volume_above_measured_percent": -5.5, "magnetic_order": "none", "vCPU_hours": 0.75, "longest_run": "Our DFT code, revPBE+D3 single point (12 atoms, 160 k-points, spin-polarised, light settings): 73 s on 4 vCPUs (Intel Xeon)"}, {"method": "rVV10's bands alone, averaged over about 0.1 eV", "program": "VASP 6.6.1", "values": {"Sommerfeld coefficient": 7.77}, "minus_measured": {"Sommerfeld coefficient": -10.23}, "volume_above_measured_percent": 1.6, "magnetic_order": "none"}, {"method": "vdW-DF-cx's bands alone, averaged over about 0.1 eV", "program": "VASP 6.6.1", "values": {"Sommerfeld coefficient": 7.3}, "minus_measured": {"Sommerfeld coefficient": -10.7}, "volume_above_measured_percent": -3.7, "magnetic_order": "none"}, {"method": "vdW-DF2's bands alone, averaged over about 0.1 eV", "program": "VASP 6.6.1", "values": {"Sommerfeld coefficient": 8.19}, "minus_measured": {"Sommerfeld coefficient": -9.81}, "volume_above_measured_percent": 6.2, "magnetic_order": "none"}, {"method": "vdW-DF3-opt2's bands alone, averaged over about 0.1 eV", "program": "VASP 6.6.1", "values": {"Sommerfeld coefficient": 7.5}, "minus_measured": {"Sommerfeld coefficient": -10.5}, "volume_above_measured_percent": -2.7, "magnetic_order": "none"}], "meta-GGAs": [{"method": "LAK's bands alone, averaged over about 0.1 eV", "program": "VASP 6.6.1", "values": {"Sommerfeld coefficient": 5.99}, "minus_measured": {"Sommerfeld coefficient": -12.01}, "volume_above_measured_percent": 5.1, "magnetic_order": "none"}, {"method": "MS2's bands alone, averaged over about 0.1 eV", "program": "VASP 6.6.1", "values": {"Sommerfeld coefficient": 7.05}, "minus_measured": {"Sommerfeld coefficient": -10.95}, "volume_above_measured_percent": -2.2, "magnetic_order": "none"}, {"method": "revTPSS's bands alone, averaged over about 0.1 eV", "program": "VASP 6.6.1", "values": {"Sommerfeld coefficient": 7.2}, "minus_measured": {"Sommerfeld coefficient": -10.8}, "volume_above_measured_percent": -3.2, "magnetic_order": "none"}, {"method": "r²SCAN's bands alone, averaged over about 0.1 eV", "program": "our DFT code", "values": {"Sommerfeld coefficient": 6.68}, "minus_measured": {"Sommerfeld coefficient": -11.32}, "volume_above_measured_percent": -0.9, "magnetic_order": "none", "vCPU_hours": 1.6, "longest_run": "Our DFT code, r²SCAN single point (6 atoms, 7×7×7 k-mesh, spin-polarised, light settings): 3.2 min on 4 vCPUs (Intel Xeon)"}, {"method": "r²SCAN's bands alone, averaged over about 0.1 eV", "program": "VASP 6.6.1", "values": {"Sommerfeld coefficient": 6.64}, "minus_measured": {"Sommerfeld coefficient": -11.36}, "volume_above_measured_percent": -0.9, "magnetic_order": "none"}, {"method": "r²SCAN's bands alone, averaged over about 0.1 eV", "program": "ABINIT 10.8.3", "values": {"Sommerfeld coefficient": 6.64}, "minus_measured": {"Sommerfeld coefficient": -11.36}, "volume_above_measured_percent": -0.8, "magnetic_order": "none"}, {"method": "r²SCAN+D3's bands alone, averaged over about 0.1 eV", "program": "our DFT code", "values": {"Sommerfeld coefficient": 6.61}, "minus_measured": {"Sommerfeld coefficient": -11.39}, "volume_above_measured_percent": -2.6, "magnetic_order": "none", "vCPU_hours": 1.6, "longest_run": "Our DFT code, r²SCAN+D3 single point (12 atoms, 160 k-points, spin-polarised, light settings): 3.4 min on 4 vCPUs (AMD EPYC)"}, {"method": "r²SCAN+D4's bands alone, averaged over about 0.1 eV", "program": "our DFT code", "values": {"Sommerfeld coefficient": 6.66}, "minus_measured": {"Sommerfeld coefficient": -11.34}, "volume_above_measured_percent": -1.4, "magnetic_order": "none", "vCPU_hours": 1.6, "longest_run": "Our DFT code, r²SCAN+D4 single point (12 atoms, 160 k-points, spin-polarised, light settings): 3.4 min on 4 vCPUs (Intel Xeon)"}, {"method": "r²SCAN+rVV10's bands alone, averaged over about 0.1 eV", "program": "our DFT code", "values": {"Sommerfeld coefficient": 6.63}, "minus_measured": {"Sommerfeld coefficient": -11.37}, "volume_above_measured_percent": -1.9, "magnetic_order": "none", "vCPU_hours": 1.4, "longest_run": "Our DFT code, r²SCAN+rVV10 single point (6 atoms, 7×7×7 k-mesh, spin-polarised, light settings): 2.6 min on 4 vCPUs (Intel Xeon)"}, {"method": "r²SCAN-L's bands alone, averaged over about 0.1 eV", "program": "VASP 6.6.1", "values": {"Sommerfeld coefficient": 7.41}, "minus_measured": {"Sommerfeld coefficient": -10.59}, "volume_above_measured_percent": 0.0, "magnetic_order": "none"}]}, "without_a_value": [{"methods": ["PBE+U in our DFT code"], "why": "Our set-up doesn't run it: PBE+U's Hubbard U and elements' energies were fitted to oxides, and don't hold in an alloy."}, {"methods": ["AM05 in VASP", "OFR2 in VASP"], "why": "It gave no result. The electrons did not reach self-consistency."}, {"methods": ["SCAN in VASP"], "why": "Our set-up doesn't run it."}]}